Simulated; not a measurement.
{"formula": "Ba2YbTaO6", "space_group": "Fm-3m", "property": "cell", "units": {"volume": "Å³ per atom", "a": "Å"}, "notes": ["The measured volume is a single paper's, mostly at room temperature, and other papers' can differ from it by 1 or 2%.", "A calculated cell leaves out zero-point and thermal expansion, unless its method names them.", "The starting structure is a measured one from the Crystallography Open Database, with 10 atoms in the primitive cell.", "Each ground state has the lowest of a few collinear magnetic orders, which needn't be the real crystal's.", "A method without structure_from relaxed the crystal itself. Its time sums all of its runs on this crystal, with any search of magnetic orders. A method with structure_from starts from that ground state, whose runs its time leaves out, and so does one with relaxed_again_from, which then relaxes the crystal by its own method. Runs on elements and free atoms, which many crystals share, are mostly left out too. Machines differ, so like runs' times can differ severalfold. K-points are counted before symmetry."], "notes_on_several_methods": [{"methods": ["LDA", "BLYP", "PBE", "PBEsol", "revPBE", "RPBE", "PBE+D3", "revPBE+D3"], "note": "The ground state's runs didn't search the filling of the open d or f shell, so a state of lower energy, perhaps with a gap, may have been missed."}], "measured": [{"quantity": "volume", "value": 14.77, "conditions": "at an unlisted temperature", "source": "Taira and Hinatsu, Journal of Solid State Chemistry 150, 31, 2000; COD 1522005"}, {"quantity": "a", "value": 8.39, "conditions": "at an unlisted temperature", "source": "Taira and Hinatsu, Journal of Solid State Chemistry 150, 31, 2000; COD 1522005"}], "calculated": {"the local density approximation": [{"method": "LDA", "program": "dft", "values": {"volume": 14.21, "a": 8.284}, "minus_measured": {"volume": -0.56, "a": -0.106}, "volume_above_measured_percent": -3.7, "magnetic_order": "ferromagnetic", "vCPU_hours": 4.2, "longest_run": "LDA single point (40 atoms, 64 k-points, spin-polarised, light settings): 7.3 min on 16 vCPUs (Intel Xeon)"}], "GGAs": [{"method": "BLYP", "program": "dft", "values": {"volume": 15.67, "a": 8.559}, "minus_measured": {"volume": 0.9, "a": 0.169}, "volume_above_measured_percent": 6.2, "magnetic_order": "ferromagnetic, undecided", "vCPU_hours": 4.3, "longest_run": "BLYP single point (20 atoms, 280 k-points, spin-polarised): 5.9 min on 16 vCPUs (AMD EPYC)"}, {"method": "PBE", "program": "dft", "values": {"volume": 15.18, "a": 8.469}, "minus_measured": {"volume": 0.41, "a": 0.079}, "volume_above_measured_percent": 2.8, "magnetic_order": "ferromagnetic, undecided", "vCPU_hours": 5.3, "longest_run": "PBE single point (20 atoms, 64 k-points, spin-polarised, light settings): 6.0 min on 4 vCPUs (Intel Xeon)"}, {"method": "PBEsol", "program": "dft", "notes": ["PBEsol puts Yb's filled 4f levels too high, which narrows the gap of a compound of divalent Yb or closes it, and its volume can be 10% too small."], "values": {"volume": 14.62, "a": 8.362}, "minus_measured": {"volume": -0.15, "a": -0.028}, "volume_above_measured_percent": -1.0, "magnetic_order": "ferromagnetic", "vCPU_hours": 50, "longest_run": "PBEsol relaxation (40 atoms, 256 k-points, spin-polarised, 2 steps): 47 min on 32 vCPUs (Intel Xeon)"}, {"method": "revPBE", "program": "dft", "values": {"volume": 15.5, "a": 8.527}, "minus_measured": {"volume": 0.73, "a": 0.137}, "volume_above_measured_percent": 5.0, "magnetic_order": "antiferromagnetic", "vCPU_hours": 6.8, "longest_run": "revPBE single point with band energies (20 atoms, 280 k-points, bands at 209 k-points, spin-polarised): 12 min on 16 vCPUs (Intel Xeon)"}, {"method": "RPBE", "program": "dft", "values": {"volume": 15.62, "a": 8.549}, "minus_measured": {"volume": 0.85, "a": 0.159}, "volume_above_measured_percent": 5.8, "magnetic_order": "ferromagnetic", "vCPU_hours": 11, "longest_run": "RPBE relaxation (20 atoms, 256 k-points, spin-polarised, 7 steps): 11 min on 16 vCPUs (AMD EPYC)"}], "GGAs with dispersion forces": [{"method": "PBE+D3", "program": "dft", "values": {"volume": 14.9, "a": 8.416}, "minus_measured": {"volume": 0.13, "a": 0.026}, "volume_above_measured_percent": 0.9, "magnetic_order": "ferromagnetic", "vCPU_hours": 9.3, "longest_run": "PBE+D3 relaxation (20 atoms, 147 k-points, spin-polarised, 8 steps): 15 min on 16 vCPUs (Intel Xeon)"}, {"method": "revPBE+D3", "program": "dft", "values": {"volume": 14.96, "a": 8.426}, "minus_measured": {"volume": 0.19, "a": 0.036}, "volume_above_measured_percent": 1.3, "magnetic_order": "antiferromagnetic", "vCPU_hours": 30, "longest_run": "revPBE+D3 relaxation (20 atoms, 140 k-points, spin-polarised, 11 steps): 20 min on 32 vCPUs (Intel Xeon)"}], "meta-GGAs": [{"method": "r²SCAN", "program": "dft", "values": {"volume": 14.81, "a": 8.399}, "minus_measured": {"volume": 0.04, "a": 0.009}, "volume_above_measured_percent": 0.3, "magnetic_order": "ferromagnetic", "vCPU_hours": 2.4, "longest_run": "r²SCAN single point (20 atoms, 147 k-points, spin-polarised): 1.8 min on 16 vCPUs (AMD EPYC)"}, {"method": "r²SCAN+D3", "program": "dft", "values": {"volume": 14.69, "a": 8.376}, "minus_measured": {"volume": -0.08, "a": -0.014}, "volume_above_measured_percent": -0.5, "magnetic_order": "ferromagnetic, undecided", "vCPU_hours": 5.5, "longest_run": "r²SCAN+D3 single point (20 atoms, 256 k-points, spin-polarised): 4.0 min on 16 vCPUs (Intel Xeon)"}, {"method": "r²SCAN+D4", "program": "dft", "values": {"volume": 14.73, "a": 8.384}, "minus_measured": {"volume": -0.04, "a": -0.006}, "volume_above_measured_percent": -0.2, "magnetic_order": "ferromagnetic", "vCPU_hours": 4.1, "longest_run": "r²SCAN+D4 single point (20 atoms, 147 k-points, spin-polarised): 2.7 min on 16 vCPUs (Intel Xeon)"}, {"method": "r²SCAN+rVV10", "program": "dft", "values": {"volume": 14.67, "a": 8.372}, "minus_measured": {"volume": -0.1, "a": -0.018}, "volume_above_measured_percent": -0.6, "magnetic_order": "ferromagnetic, undecided", "vCPU_hours": 3.3, "longest_run": "r²SCAN+rVV10 relaxation (20 atoms, 150 k-points, spin-polarised, 6 steps): 1.7 min on 16 vCPUs (AMD EPYC)"}], "hybrid functionals": [{"method": "B3LYP", "program": "dft", "values": {"volume": 15.22, "a": 8.475}, "minus_measured": {"volume": 0.45, "a": 0.085}, "volume_above_measured_percent": 3.1, "magnetic_order": "ferromagnetic, undecided", "vCPU_hours": 16, "longest_run": "B3LYP relaxation (20 atoms, 32 k-points, spin-polarised, 7 steps): 22 min on 16 vCPUs (AMD EPYC)"}, {"method": "HSE06", "program": "dft", "values": {"volume": 14.8, "a": 8.396}, "minus_measured": {"volume": 0.03, "a": 0.006}, "volume_above_measured_percent": 0.2, "magnetic_order": "ferromagnetic, undecided", "vCPU_hours": 18, "longest_run": "HSE06 single point (20 atoms, 32 k-points, spin-polarised): 21 min on 16 vCPUs (Intel Xeon)"}, {"method": "HSE06+D3", "program": "dft", "values": {"volume": 14.43, "a": 8.325}, "minus_measured": {"volume": -0.34, "a": -0.065}, "volume_above_measured_percent": -2.3, "magnetic_order": "ferromagnetic", "vCPU_hours": 11, "longest_run": "HSE06+D3 single point (20 atoms, 32 k-points, spin-polarised): 12 min on 16 vCPUs (AMD EPYC)"}, {"method": "HSEsol", "program": "dft", "values": {"volume": 14.44, "a": 8.327}, "minus_measured": {"volume": -0.33, "a": -0.063}, "volume_above_measured_percent": -2.2, "magnetic_order": "ferromagnetic, undecided", "vCPU_hours": 19, "longest_run": "HSEsol single point (20 atoms, 32 k-points, spin-polarised): 19 min on 16 vCPUs (Intel Xeon)"}, {"method": "PBE0", "program": "dft", "values": {"volume": 14.79, "a": 8.396}, "minus_measured": {"volume": 0.02, "a": 0.006}, "volume_above_measured_percent": 0.2, "magnetic_order": "ferromagnetic, undecided", "vCPU_hours": 27, "longest_run": "PBE0 relaxation (20 atoms, 32 k-points, spin-polarised, 6 steps): 29 min on 16 vCPUs (AMD EPYC)"}, {"method": "r²SCAN0", "program": "dft", "values": {"volume": 14.64, "a": 8.366}, "minus_measured": {"volume": -0.13, "a": -0.024}, "volume_above_measured_percent": -0.8, "magnetic_order": "ferromagnetic", "vCPU_hours": 20, "longest_run": "r²SCAN0 relaxation (20 atoms, 32 k-points, spin-polarised, 6 steps): 42 min on 16 vCPUs (AMD EPYC)"}, {"method": "r²SCANh", "program": "dft", "values": {"volume": 14.74, "a": 8.385}, "minus_measured": {"volume": -0.03, "a": -0.005}, "volume_above_measured_percent": -0.2, "magnetic_order": "ferromagnetic, undecided", "vCPU_hours": 15, "longest_run": "r²SCANh relaxation (20 atoms, 32 k-points, spin-polarised, 6 steps): 16 min on 16 vCPUs (AMD EPYC)"}]}}